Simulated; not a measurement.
{"formula": "CuGaS2", "space_group": "I-42d", "property": "cell", "units": {"volume": "Å³ per atom", "a": "Å", "c": "Å"}, "notes": ["The measured volume is a single paper's, mostly at room temperature, and other papers' can differ from it by 1 or 2%.", "A calculated cell leaves out zero-point and thermal expansion, unless its method names them.", "The starting structure is a measured one from the Crystallography Open Database, with 8 atoms in the primitive cell.", "A method without structure_from relaxed the crystal itself. Its time sums all of its runs on this crystal, with any search of magnetic orders. A method with structure_from starts from that ground state, whose runs its time leaves out, and so does one with relaxed_again_from, which then relaxes the crystal by its own method. Runs on elements and free atoms, which many crystals share, are mostly left out too. Machines differ, so like runs' times can differ severalfold. K-points are counted before symmetry."], "measured": [{"quantity": "volume", "value": 18.72, "conditions": "at an unlisted temperature", "source": "Abrahams and Bernstein, The Journal of Chemical Physics, 1973; COD 9009886"}, {"quantity": "a", "value": 5.347, "conditions": "at an unlisted temperature", "source": "Abrahams and Bernstein, The Journal of Chemical Physics, 1973; COD 9009886"}, {"quantity": "c", "value": 10.474, "conditions": "at an unlisted temperature", "source": "Abrahams and Bernstein, The Journal of Chemical Physics, 1973; COD 9009886"}], "calculated": {"the local density approximation": [{"method": "LDA", "program": "our DFT code", "values": {"volume": 17.72, "a": 5.224, "c": 10.385}, "minus_measured": {"volume": -1.0, "a": -0.123, "c": -0.089}, "volume_above_measured_percent": -5.3, "vCPU_hours": 0.053, "longest_run": "Our DFT code, LDA relaxation (8 atoms, 147 k-points, 5 steps): 15 s on 4 vCPUs (Intel Xeon)"}], "GGAs": [{"method": "AM05", "program": "VASP 6.6.1", "values": {"volume": 18.38, "a": 5.292, "c": 10.504}, "minus_measured": {"volume": -0.34, "a": -0.055, "c": 0.03}, "volume_above_measured_percent": -1.8}, {"method": "BLYP", "program": "our DFT code", "values": {"volume": 20.38, "a": 5.484, "c": 10.842}, "minus_measured": {"volume": 1.66, "a": 0.137, "c": 0.368}, "volume_above_measured_percent": 8.9, "vCPU_hours": 0.16, "longest_run": "Our DFT code, BLYP relaxation (8 atoms, 147 k-points, 6 steps): 82 s on 4 vCPUs (Intel Xeon)"}, {"method": "PBE", "program": "VASP 6.6.1", "values": {"volume": 19.2, "a": 5.374, "c": 10.641}, "minus_measured": {"volume": 0.48, "a": 0.027, "c": 0.167}, "volume_above_measured_percent": 2.6}, {"method": "PBE", "program": "our DFT code", "values": {"volume": 19.17, "a": 5.37, "c": 10.638}, "minus_measured": {"volume": 0.45, "a": 0.023, "c": 0.164}, "volume_above_measured_percent": 2.4, "vCPU_hours": 0.11, "longest_run": "Our DFT code, PBE single point with band energies (8 atoms, 147 k-points, bands at 90 k-points): 29 s on 4 vCPUs (Intel Xeon)"}, {"method": "PBEsol", "program": "our DFT code", "values": {"volume": 18.27, "a": 5.28, "c": 10.483}, "minus_measured": {"volume": -0.45, "a": -0.067, "c": 0.009}, "volume_above_measured_percent": -2.4, "vCPU_hours": 0.13, "longest_run": "Our DFT code, PBEsol relaxation (8 atoms, 147 k-points, 6 steps): 55 s on 4 vCPUs (Intel Xeon)"}, {"method": "PBEsol", "program": "VASP 6.6.1", "values": {"volume": 18.3, "a": 5.283, "c": 10.491}, "minus_measured": {"volume": -0.42, "a": -0.064, "c": 0.017}, "volume_above_measured_percent": -2.2}, {"method": "revPBE", "program": "our DFT code", "values": {"volume": 19.66, "a": 5.417, "c": 10.72}, "minus_measured": {"volume": 0.94, "a": 0.07, "c": 0.246}, "volume_above_measured_percent": 5.1, "vCPU_hours": 0.071, "longest_run": "Our DFT code, revPBE relaxation (8 atoms, 147 k-points, 5 steps): 18 s on 4 vCPUs (Intel Xeon)"}, {"method": "RPBE", "program": "our DFT code", "values": {"volume": 19.87, "a": 5.438, "c": 10.749}, "minus_measured": {"volume": 1.15, "a": 0.091, "c": 0.275}, "volume_above_measured_percent": 6.1, "vCPU_hours": 0.08, "longest_run": "Our DFT code, RPBE relaxation (8 atoms, 147 k-points, 7 steps): 25 s on 4 vCPUs (Intel Xeon)"}, {"method": "PBEsol, at 300 K with vibrations, on the crystal relaxed again in that", "program": "Our DFT code; the learned potential PET-OMAD; the learned potential PET-MAD; the learned potential PET-OMat", "relaxed_again_from": "r²SCAN", "calculation": "quasi-harmonic phonons", "notes": ["Learned potentials only chose its wavevectors and screened its stability."], "values": {"volume": 18.45}, "details": {"volume": "and 18.27 without them"}, "minus_measured": {"volume": -0.27}, "vCPU_hours": 15, "longest_run": "Our DFT code, PBEsol single point (32 atoms, 120 k-points): 2.6 min on 16 vCPUs (Intel Xeon)"}], "GGAs with dispersion forces": [{"method": "BEEF-vdW", "program": "VASP 6.6.1", "values": {"volume": 19.6, "a": 5.417, "c": 10.685}, "minus_measured": {"volume": 0.88, "a": 0.07, "c": 0.211}, "volume_above_measured_percent": 4.7}, {"method": "optB86b-vdW", "program": "VASP 6.6.1", "values": {"volume": 18.81, "a": 5.337, "c": 10.567}, "minus_measured": {"volume": 0.09, "a": -0.01, "c": 0.093}, "volume_above_measured_percent": 0.5}, {"method": "optB88-vdW", "program": "VASP 6.6.1", "values": {"volume": 19.18, "a": 5.373, "c": 10.626}, "minus_measured": {"volume": 0.46, "a": 0.026, "c": 0.152}, "volume_above_measured_percent": 2.5}, {"method": "PBE+D3", "program": "our DFT code", "values": {"volume": 18.46, "a": 5.302, "c": 10.506}, "minus_measured": {"volume": -0.26, "a": -0.045, "c": 0.032}, "volume_above_measured_percent": -1.4, "vCPU_hours": 0.12, "longest_run": "Our DFT code, PBE+D3 relaxation (8 atoms, 147 k-points, 5 steps): 38 s on 4 vCPUs (Intel Xeon)"}, {"method": "rev-vdW-DF2", "program": "VASP 6.6.1", "values": {"volume": 18.89, "a": 5.345, "c": 10.581}, "minus_measured": {"volume": 0.17, "a": -0.002, "c": 0.107}, "volume_above_measured_percent": 0.9}, {"method": "revPBE+D3", "program": "our DFT code", "values": {"volume": 18.19, "a": 5.279, "c": 10.443}, "minus_measured": {"volume": -0.53, "a": -0.068, "c": -0.031}, "volume_above_measured_percent": -2.8, "vCPU_hours": 0.079, "longest_run": "Our DFT code, revPBE+D3 single point with band energies (8 atoms, 147 k-points, bands at 90 k-points): 33 s on 4 vCPUs (Intel Xeon)"}, {"method": "rVV10", "program": "VASP 6.6.1", "values": {"volume": 19.46, "a": 5.399, "c": 10.685}, "minus_measured": {"volume": 0.74, "a": 0.052, "c": 0.211}, "volume_above_measured_percent": 4.0}, {"method": "vdW-DF-cx", "program": "VASP 6.6.1", "values": {"volume": 18.54, "a": 5.31, "c": 10.521}, "minus_measured": {"volume": -0.18, "a": -0.037, "c": 0.047}, "volume_above_measured_percent": -1.0}, {"method": "vdW-DF2", "program": "VASP 6.6.1", "values": {"volume": 20.92, "a": 5.536, "c": 10.921}, "minus_measured": {"volume": 2.2, "a": 0.189, "c": 0.447}, "volume_above_measured_percent": 11.8}, {"method": "vdW-DF3-opt2", "program": "VASP 6.6.1", "values": {"volume": 18.8, "a": 5.336, "c": 10.566}, "minus_measured": {"volume": 0.08, "a": -0.011, "c": 0.092}, "volume_above_measured_percent": 0.4}], "meta-GGAs": [{"method": "LAK", "program": "VASP 6.6.1", "values": {"volume": 19.49, "a": 5.416, "c": 10.634}, "minus_measured": {"volume": 0.77, "a": 0.069, "c": 0.16}, "volume_above_measured_percent": 4.2}, {"method": "MS2", "program": "VASP 6.6.1", "values": {"volume": 18.64, "a": 5.323, "c": 10.527}, "minus_measured": {"volume": -0.08, "a": -0.024, "c": 0.053}, "volume_above_measured_percent": -0.4}, {"method": "OFR2", "program": "VASP 6.6.1", "values": {"volume": 18.39, "a": 5.296, "c": 10.489}, "minus_measured": {"volume": -0.33, "a": -0.051, "c": 0.015}, "volume_above_measured_percent": -1.8}, {"method": "revTPSS", "program": "VASP 6.6.1", "values": {"volume": 18.75, "a": 5.333, "c": 10.549}, "minus_measured": {"volume": 0.03, "a": -0.014, "c": 0.075}, "volume_above_measured_percent": 0.2}, {"method": "r²SCAN", "program": "our DFT code", "values": {"volume": 18.59, "a": 5.319, "c": 10.513}, "minus_measured": {"volume": -0.13, "a": -0.028, "c": 0.039}, "volume_above_measured_percent": -0.7, "vCPU_hours": 0.047, "longest_run": "Our DFT code, r²SCAN single point (8 atoms, 75 k-points, spin-polarised): 11 s on 4 vCPUs (Intel Xeon 6975P-C)"}, {"method": "r²SCAN", "program": "VASP 6.6.1", "values": {"volume": 18.56, "a": 5.316, "c": 10.512}, "minus_measured": {"volume": -0.16, "a": -0.031, "c": 0.038}, "volume_above_measured_percent": -0.8}, {"method": "r²SCAN", "program": "ABINIT 10.8.3", "values": {"volume": 18.6, "a": 5.322, "c": 10.51}, "minus_measured": {"volume": -0.12, "a": -0.025, "c": 0.036}, "volume_above_measured_percent": -0.6}, {"method": "r²SCAN+D3", "program": "our DFT code", "values": {"volume": 18.3, "a": 5.291, "c": 10.459}, "minus_measured": {"volume": -0.42, "a": -0.056, "c": -0.015}, "volume_above_measured_percent": -2.2, "vCPU_hours": 0.11, "longest_run": "Our DFT code, r²SCAN+D3 relaxation (8 atoms, 75 k-points, 5 steps): 66 s on 4 vCPUs (Intel Xeon)"}, {"method": "r²SCAN+D4", "program": "our DFT code", "values": {"volume": 18.35, "a": 5.296, "c": 10.466}, "minus_measured": {"volume": -0.37, "a": -0.051, "c": -0.008}, "volume_above_measured_percent": -2.0, "vCPU_hours": 0.083, "longest_run": "Our DFT code, r²SCAN+D4 single point (8 atoms, 75 k-points, spin-polarised): 37 s on 4 vCPUs (Intel Xeon)"}, {"method": "r²SCAN+rVV10", "program": "our DFT code", "values": {"volume": 18.37, "a": 5.298, "c": 10.475}, "minus_measured": {"volume": -0.35, "a": -0.049, "c": 0.001}, "volume_above_measured_percent": -1.8, "vCPU_hours": 0.17, "longest_run": "Our DFT code, r²SCAN+rVV10 single point (8 atoms, 245 k-points): 49 s on 4 vCPUs (Intel Xeon)"}, {"method": "r²SCAN-L", "program": "VASP 6.6.1", "values": {"volume": 18.8, "a": 5.34, "c": 10.548}, "minus_measured": {"volume": 0.08, "a": -0.007, "c": 0.074}, "volume_above_measured_percent": 0.4}, {"method": "SCAN", "program": "VASP 6.6.1", "values": {"volume": 18.49, "a": 5.306, "c": 10.508}, "minus_measured": {"volume": -0.23, "a": -0.041, "c": 0.034}, "volume_above_measured_percent": -1.2}, {"method": "r²SCAN, at 300 K with vibrations", "program": "Our DFT code; the learned potential PET-OMAD; the learned potential PET-MAD; the learned potential PET-OMat", "structure_from": "r²SCAN", "calculation": "quasi-harmonic phonons", "notes": ["Learned potentials only chose its wavevectors and screened its stability."], "values": {"volume": 18.79}, "details": {"volume": "and 18.59 without them"}, "minus_measured": {"volume": 0.07}, "vCPU_hours": 3.9, "longest_run": "Our DFT code, r²SCAN single point (16 atoms, 72 k-points): 53 s on 16 vCPUs (Intel Xeon)"}], "hybrid functionals": [{"method": "B3LYP", "program": "our DFT code", "values": {"volume": 19.84, "a": 5.449, "c": 10.691}, "minus_measured": {"volume": 1.12, "a": 0.102, "c": 0.217}, "volume_above_measured_percent": 6.0, "vCPU_hours": 0.96, "longest_run": "Our DFT code, B3LYP relaxation (8 atoms, 32 k-points, 5 steps): 2.4 min on 16 vCPUs (Intel Xeon)"}, {"method": "HSE06", "program": "our DFT code", "values": {"volume": 18.94, "a": 5.362, "c": 10.54}, "minus_measured": {"volume": 0.22, "a": 0.015, "c": 0.066}, "volume_above_measured_percent": 1.2, "vCPU_hours": 1.2, "longest_run": "Our DFT code, HSE06 relaxation (8 atoms, 32 k-points, 4 steps): 3.3 min on 16 vCPUs (Intel Xeon)"}, {"method": "HSE06+D3", "program": "our DFT code", "values": {"volume": 18.19, "a": 5.287, "c": 10.409}, "minus_measured": {"volume": -0.53, "a": -0.06, "c": -0.065}, "volume_above_measured_percent": -2.8, "vCPU_hours": 0.87, "longest_run": "Our DFT code, HSE06+D3 relaxation (8 atoms, 32 k-points, 4 steps): 96 s on 16 vCPUs (AMD EPYC)"}, {"method": "HSEsol", "program": "our DFT code", "values": {"volume": 18.31, "a": 5.297, "c": 10.439}, "minus_measured": {"volume": -0.41, "a": -0.05, "c": -0.035}, "volume_above_measured_percent": -2.2, "vCPU_hours": 0.46, "longest_run": "Our DFT code, HSEsol relaxation (8 atoms, 32 k-points, 4 steps): 67 s on 16 vCPUs (Intel Xeon)"}, {"method": "PBE0", "program": "our DFT code", "values": {"volume": 18.89, "a": 5.358, "c": 10.529}, "minus_measured": {"volume": 0.17, "a": 0.011, "c": 0.055}, "volume_above_measured_percent": 1.0, "vCPU_hours": 0.58, "longest_run": "Our DFT code, PBE0 single point (8 atoms, 5×5×5 k-mesh): 61 s on 16 vCPUs (Intel Xeon)"}, {"method": "r²SCAN0", "program": "our DFT code", "values": {"volume": 18.64, "a": 5.336, "c": 10.474}, "minus_measured": {"volume": -0.08, "a": -0.011, "c": 0.0}, "volume_above_measured_percent": -0.4, "vCPU_hours": 0.63, "longest_run": "Our DFT code, r²SCAN0 relaxation (8 atoms, 32 k-points, 4 steps): 75 s on 16 vCPUs (Intel Xeon)"}, {"method": "r²SCANh", "program": "our DFT code", "values": {"volume": 18.59, "a": 5.324, "c": 10.495}, "minus_measured": {"volume": -0.13, "a": -0.023, "c": 0.021}, "volume_above_measured_percent": -0.6, "vCPU_hours": 0.41, "longest_run": "Our DFT code, r²SCANh relaxation (8 atoms, 32 k-points, 4 steps): 44 s on 16 vCPUs (AMD EPYC)"}], "quantum Monte Carlo and coupled clusters": [{"method": "AFQMC", "program": "Our DFT code; VASP 6.6.1", "structure_from": "r²SCAN", "calculation": "AFQMC on the volume", "qualified_as": {"volume": "in a supercell of 8 atoms, carried to the infinite crystal by the RPA"}, "uncertainty_of_the_calculation": {"volume": 0.38}, "notes": ["Our DFT code calculated the energy by auxiliary-field quantum Monte Carlo (AFQMC) at 16.82, 18.59 and 20.54 Å³ per atom, in a supercell of 8 atoms at one k-point, with a basis made from PBEsol's orbitals. VASP carried it to the infinite crystal by the random-phase approximation (RPA) on Hartree–Fock orbitals. The cell's shape changes as it does under a slight pressure in r²SCAN. At each volume, r²SCAN relaxed the atoms."], "values": {"volume": 18.62}, "minus_measured": {"volume": -0.1}}]}}